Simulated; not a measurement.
{"formula": "Cs3As", "space_group": "P6_3cm", "property": "cell", "units": {"volume": "Å³ per atom", "a": "Å", "c": "Å"}, "notes": ["The measured volume is a single paper's, mostly at room temperature, and other papers' can differ from it by 1 or 2%.", "A calculated cell leaves out zero-point and thermal expansion, unless its method names them.", "The starting structure is a measured one from the Crystallography Open Database, with 24 atoms in the primitive cell.", "A method without structure_from relaxed the crystal itself. Its time sums all of its runs on this crystal, with any search of magnetic orders. A method with structure_from starts from that ground state, whose runs its time leaves out, and so does one with relaxed_again_from, which then relaxes the crystal by its own method. Runs on elements and free atoms, which many crystals share, are mostly left out too. Machines differ, so like runs' times can differ severalfold. K-points are counted before symmetry."], "measured": [{"quantity": "volume", "value": 46.77, "conditions": "at an unlisted temperature", "source": "Hirt and Deiseroth, Zeitschrift für Kristallographie - New Crystal Structures 218, 6, 2003; COD 8100296"}, {"quantity": "a", "value": 10.783, "conditions": "at an unlisted temperature", "source": "Hirt and Deiseroth, Zeitschrift für Kristallographie - New Crystal Structures 218, 6, 2003; COD 8100296"}, {"quantity": "c", "value": 11.147, "conditions": "at an unlisted temperature", "source": "Hirt and Deiseroth, Zeitschrift für Kristallographie - New Crystal Structures 218, 6, 2003; COD 8100296"}], "calculated": {"the local density approximation": [{"method": "LDA", "program": "our DFT code", "values": {"volume": 41.73, "a": 10.33, "c": 10.837}, "minus_measured": {"volume": -5.04, "a": -0.453, "c": -0.31}, "volume_above_measured_percent": -10.8, "vCPU_hours": 0.92, "longest_run": "Our DFT code, LDA relaxation (24 atoms, 4×4×4 k-mesh, 7 steps): 72 s on 16 vCPUs (Intel Xeon)"}], "GGAs": [{"method": "AM05", "program": "VASP 6.6.1", "values": {"volume": 47.97, "a": 10.87, "c": 11.249}, "minus_measured": {"volume": 1.2, "a": 0.087, "c": 0.102}, "volume_above_measured_percent": 2.6}, {"method": "BLYP", "program": "our DFT code", "values": {"volume": 56.2, "a": 11.515, "c": 11.746}, "minus_measured": {"volume": 9.43, "a": 0.732, "c": 0.599}, "volume_above_measured_percent": 20.2, "vCPU_hours": 1.2, "longest_run": "Our DFT code, BLYP single point (24 atoms, 18 k-points, spin-polarised): 2.7 min on 4 vCPUs (Intel Xeon)"}, {"method": "PBE", "program": "VASP 6.6.1", "values": {"volume": 50.4, "a": 11.065, "c": 11.408}, "minus_measured": {"volume": 3.63, "a": 0.282, "c": 0.261}, "volume_above_measured_percent": 7.8}, {"method": "PBE", "program": "our DFT code", "values": {"volume": 50.44, "a": 11.067, "c": 11.411}, "minus_measured": {"volume": 3.67, "a": 0.284, "c": 0.264}, "volume_above_measured_percent": 7.8, "vCPU_hours": 0.71, "longest_run": "Our DFT code, PBE single point (24 atoms, 48 k-points, light settings): 83 s on 4 vCPUs (Intel Xeon)"}, {"method": "PBEsol", "program": "our DFT code", "values": {"volume": 45.23, "a": 10.642, "c": 11.068}, "minus_measured": {"volume": -1.54, "a": -0.141, "c": -0.079}, "volume_above_measured_percent": -3.3, "vCPU_hours": 1.2, "longest_run": "Our DFT code, PBEsol single point (24 atoms, 4×4×4 k-mesh, light settings): 1.7 min on 4 vCPUs (Intel Xeon)"}, {"method": "PBEsol", "program": "VASP 6.6.1", "values": {"volume": 45.16, "a": 10.636, "c": 11.063}, "minus_measured": {"volume": -1.61, "a": -0.147, "c": -0.084}, "volume_above_measured_percent": -3.4}, {"method": "revPBE", "program": "our DFT code", "values": {"volume": 54.68, "a": 11.396, "c": 11.669}, "minus_measured": {"volume": 7.91, "a": 0.613, "c": 0.522}, "volume_above_measured_percent": 16.9, "vCPU_hours": 1.0, "longest_run": "Our DFT code, revPBE single point (24 atoms, 3×3×3 k-mesh, spin-polarised, light settings): 2.1 min on 4 vCPUs (Intel Xeon)"}, {"method": "RPBE", "program": "our DFT code", "values": {"volume": 56.0, "a": 11.494, "c": 11.746}, "minus_measured": {"volume": 9.23, "a": 0.711, "c": 0.599}, "volume_above_measured_percent": 19.7, "vCPU_hours": 0.96, "longest_run": "Our DFT code, RPBE single point (24 atoms, 18 k-points, spin-polarised): 2.6 min on 4 vCPUs (Intel Xeon)"}], "GGAs with dispersion forces": [{"method": "BEEF-vdW", "program": "VASP 6.6.1", "values": {"volume": 52.91, "a": 11.255, "c": 11.575}, "minus_measured": {"volume": 6.14, "a": 0.472, "c": 0.428}, "volume_above_measured_percent": 13.1}, {"method": "optB86b-vdW", "program": "VASP 6.6.1", "values": {"volume": 45.55, "a": 10.662, "c": 11.104}, "minus_measured": {"volume": -1.22, "a": -0.121, "c": -0.043}, "volume_above_measured_percent": -2.6}, {"method": "optB88-vdW", "program": "VASP 6.6.1", "values": {"volume": 46.42, "a": 10.734, "c": 11.164}, "minus_measured": {"volume": -0.35, "a": -0.049, "c": 0.017}, "volume_above_measured_percent": -0.8}, {"method": "PBE+D3", "program": "our DFT code", "values": {"volume": 46.82, "a": 10.776, "c": 11.173}, "minus_measured": {"volume": 0.05, "a": -0.007, "c": 0.026}, "volume_above_measured_percent": 0.1, "vCPU_hours": 0.9, "longest_run": "Our DFT code, PBE+D3 single point (24 atoms, 4×4×4 k-mesh, light settings): 1.8 min on 4 vCPUs (Intel Xeon)"}, {"method": "rev-vdW-DF2", "program": "VASP 6.6.1", "values": {"volume": 46.32, "a": 10.726, "c": 11.158}, "minus_measured": {"volume": -0.45, "a": -0.057, "c": 0.011}, "volume_above_measured_percent": -1.0}, {"method": "revPBE+D3", "program": "our DFT code", "values": {"volume": 48.15, "a": 10.888, "c": 11.256}, "minus_measured": {"volume": 1.38, "a": 0.105, "c": 0.109}, "volume_above_measured_percent": 2.9, "vCPU_hours": 1.6, "longest_run": "Our DFT code, revPBE+D3 single point with band energies (24 atoms, 3×3×3 k-mesh, bands at 39 k-points): 3.0 min on 16 vCPUs (Intel Xeon)"}, {"method": "rVV10", "program": "VASP 6.6.1", "values": {"volume": 47.44, "a": 10.819, "c": 11.232}, "minus_measured": {"volume": 0.67, "a": 0.036, "c": 0.085}, "volume_above_measured_percent": 1.4}, {"method": "vdW-DF-cx", "program": "VASP 6.6.1", "values": {"volume": 44.78, "a": 10.6, "c": 11.044}, "minus_measured": {"volume": -1.99, "a": -0.183, "c": -0.103}, "volume_above_measured_percent": -4.3}, {"method": "vdW-DF2", "program": "VASP 6.6.1", "values": {"volume": 53.43, "a": 11.289, "c": 11.619}, "minus_measured": {"volume": 6.66, "a": 0.506, "c": 0.472}, "volume_above_measured_percent": 14.2}, {"method": "vdW-DF3-opt2", "program": "VASP 6.6.1", "values": {"volume": 45.56, "a": 10.66, "c": 11.11}, "minus_measured": {"volume": -1.21, "a": -0.123, "c": -0.037}, "volume_above_measured_percent": -2.6}], "meta-GGAs": [{"method": "LAK", "program": "VASP 6.6.1", "values": {"volume": 48.98, "a": 10.939, "c": 11.344}, "minus_measured": {"volume": 2.21, "a": 0.156, "c": 0.197}, "volume_above_measured_percent": 4.7}, {"method": "MS2", "program": "VASP 6.6.1", "values": {"volume": 47.29, "a": 10.808, "c": 11.217}, "minus_measured": {"volume": 0.52, "a": 0.025, "c": 0.07}, "volume_above_measured_percent": 1.1}, {"method": "revTPSS", "program": "VASP 6.6.1", "values": {"volume": 48.1, "a": 10.878, "c": 11.266}, "minus_measured": {"volume": 1.33, "a": 0.095, "c": 0.119}, "volume_above_measured_percent": 2.9}, {"method": "r²SCAN", "program": "our DFT code", "values": {"volume": 47.81, "a": 10.851, "c": 11.253}, "minus_measured": {"volume": 1.04, "a": 0.068, "c": 0.106}, "volume_above_measured_percent": 2.2, "vCPU_hours": 1.4, "longest_run": "Our DFT code, r²SCAN single point (24 atoms, 18 k-points, spin-polarised): 3.7 min on 4 vCPUs (Intel Xeon)"}, {"method": "r²SCAN", "program": "VASP 6.6.1", "values": {"volume": 47.81, "a": 10.851, "c": 11.252}, "minus_measured": {"volume": 1.04, "a": 0.068, "c": 0.105}, "volume_above_measured_percent": 2.2}, {"method": "r²SCAN", "program": "ABINIT 10.8.3", "values": {"volume": 48.33, "a": 10.892, "c": 11.29}, "minus_measured": {"volume": 1.56, "a": 0.109, "c": 0.143}, "volume_above_measured_percent": 3.3}, {"method": "r²SCAN+D3", "program": "our DFT code", "values": {"volume": 46.18, "a": 10.717, "c": 11.143}, "minus_measured": {"volume": -0.59, "a": -0.066, "c": -0.004}, "volume_above_measured_percent": -1.3, "vCPU_hours": 1.2, "longest_run": "Our DFT code, r²SCAN+D3 single point (24 atoms, 18 k-points, spin-polarised): 3.7 min on 4 vCPUs (Intel Xeon)"}, {"method": "r²SCAN+D4", "program": "our DFT code", "values": {"volume": 47.16, "a": 10.797, "c": 11.21}, "minus_measured": {"volume": 0.39, "a": 0.014, "c": 0.063}, "volume_above_measured_percent": 0.8, "vCPU_hours": 0.7, "longest_run": "Our DFT code, r²SCAN+D4 single point (24 atoms, 3×3×3 k-mesh, light settings): 90 s on 4 vCPUs (Intel Xeon)"}, {"method": "r²SCAN+rVV10", "program": "our DFT code", "values": {"volume": 45.44, "a": 10.652, "c": 11.097}, "minus_measured": {"volume": -1.33, "a": -0.131, "c": -0.05}, "volume_above_measured_percent": -2.8, "vCPU_hours": 0.67, "longest_run": "Our DFT code, r²SCAN+rVV10 single point (24 atoms, 3×3×3 k-mesh, light settings): 82 s on 4 vCPUs (Intel Xeon)"}, {"method": "r²SCAN-L", "program": "VASP 6.6.1", "values": {"volume": 47.5, "a": 10.834, "c": 11.214}, "minus_measured": {"volume": 0.73, "a": 0.051, "c": 0.067}, "volume_above_measured_percent": 1.6}, {"method": "SCAN", "program": "VASP 6.6.1", "values": {"volume": 47.42, "a": 10.82, "c": 11.225}, "minus_measured": {"volume": 0.65, "a": 0.037, "c": 0.078}, "volume_above_measured_percent": 1.4}], "hybrid functionals": [{"method": "B3LYP", "program": "our DFT code", "values": {"volume": 53.26, "a": 11.298, "c": 11.563}, "minus_measured": {"volume": 6.49, "a": 0.515, "c": 0.416}, "volume_above_measured_percent": 13.9, "vCPU_hours": 2.8, "longest_run": "Our DFT code, r²SCAN single point (24 atoms, 18 k-points, spin-polarised): 3.7 min on 4 vCPUs (Intel Xeon)"}, {"method": "HSE06", "program": "our DFT code", "values": {"volume": 48.93, "a": 10.954, "c": 11.3}, "minus_measured": {"volume": 2.16, "a": 0.171, "c": 0.153}, "volume_above_measured_percent": 4.6, "vCPU_hours": 2.5, "longest_run": "Our DFT code, r²SCAN single point (24 atoms, 18 k-points, spin-polarised): 3.7 min on 4 vCPUs (Intel Xeon)"}, {"method": "HSE06", "program": "VASP 6.6.1", "values": {"volume": 48.87, "a": 10.945, "c": 11.306}, "minus_measured": {"volume": 2.1, "a": 0.162, "c": 0.159}, "volume_above_measured_percent": 4.5}, {"method": "HSE06+D3", "program": "our DFT code", "values": {"volume": 43.24, "a": 10.479, "c": 10.914}, "minus_measured": {"volume": -3.53, "a": -0.304, "c": -0.233}, "volume_above_measured_percent": -7.5, "vCPU_hours": 1.6, "longest_run": "Our DFT code, r²SCAN+rVV10 single point (24 atoms, 3×3×3 k-mesh, light settings): 82 s on 4 vCPUs (Intel Xeon)"}, {"method": "HSEsol", "program": "our DFT code", "values": {"volume": 45.47, "a": 10.671, "c": 11.066}, "minus_measured": {"volume": -1.3, "a": -0.112, "c": -0.081}, "volume_above_measured_percent": -2.8, "vCPU_hours": 5.4, "longest_run": "Our DFT code, HSEsol relaxation (24 atoms, 2×2×2 k-mesh, 5 steps): 5.5 min on 32 vCPUs (AMD EPYC)"}, {"method": "PBE0", "program": "our DFT code", "values": {"volume": 48.73, "a": 10.941, "c": 11.283}, "minus_measured": {"volume": 1.96, "a": 0.158, "c": 0.136}, "volume_above_measured_percent": 4.2, "vCPU_hours": 3.5, "longest_run": "Our DFT code, r²SCAN single point (24 atoms, 18 k-points, spin-polarised): 3.7 min on 4 vCPUs (Intel Xeon)"}, {"method": "r²SCAN0", "program": "our DFT code", "values": {"volume": 47.44, "a": 10.829, "c": 11.211}, "minus_measured": {"volume": 0.67, "a": 0.046, "c": 0.064}, "volume_above_measured_percent": 1.4, "vCPU_hours": 2.6, "longest_run": "Our DFT code, r²SCAN single point (24 atoms, 18 k-points, spin-polarised): 3.7 min on 4 vCPUs (Intel Xeon)"}, {"method": "r²SCANh", "program": "our DFT code", "values": {"volume": 47.75, "a": 10.848, "c": 11.244}, "minus_measured": {"volume": 0.98, "a": 0.065, "c": 0.097}, "volume_above_measured_percent": 2.1, "vCPU_hours": 1.9, "longest_run": "Our DFT code, r²SCAN single point (24 atoms, 18 k-points, spin-polarised): 3.7 min on 4 vCPUs (Intel Xeon)"}]}, "without_a_value": [{"methods": ["OFR2 in VASP"], "why": "Our set-up doesn't run it."}]}